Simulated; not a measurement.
{"formula": "GdAgGe", "space_group": "P-62m", "property": "cell", "units": {"volume": "Å³ per atom", "a": "Å", "c": "Å"}, "notes": ["The measured volume is a single paper's, mostly at room temperature, and other papers' can differ from it by 1 or 2%.", "A calculated cell leaves out zero-point and thermal expansion, unless its method names them.", "The starting structure is a measured one from the Crystallography Open Database, with 9 atoms in the primitive cell.", "Each ground state has the lowest of a few collinear magnetic orders, which needn't be the real crystal's.", "A method without structure_from relaxed the crystal itself. Its time sums all of its runs on this crystal, with any search of magnetic orders. A method with structure_from starts from that ground state, whose runs its time leaves out, and so does one with relaxed_again_from, which then relaxes the crystal by its own method. Runs on elements and free atoms, which many crystals share, are mostly left out too. Machines differ, so like runs' times can differ severalfold. K-points are counted before symmetry."], "measured": [{"quantity": "volume", "value": 20.92, "conditions": "at an unlisted temperature", "source": "Gibson et al., Journal of Alloys and Compounds, 1996; COD 1509361"}, {"quantity": "a", "value": 7.165, "conditions": "at an unlisted temperature", "source": "Gibson et al., Journal of Alloys and Compounds, 1996; COD 1509361"}, {"quantity": "c", "value": 4.234, "conditions": "at an unlisted temperature", "source": "Gibson et al., Journal of Alloys and Compounds, 1996; COD 1509361"}], "calculated": {"the local density approximation": [{"method": "LDA", "program": "our DFT code", "values": {"volume": 19.67, "a": 7.003, "c": 4.167}, "minus_measured": {"volume": -1.25, "a": -0.162, "c": -0.067}, "volume_above_measured_percent": -6.0, "magnetic_order": "antiferromagnetic, undecided", "vCPU_hours": 2.5, "longest_run": "Our DFT code, LDA single point with band energies (18 atoms, 288 k-points, bands at 170 k-points, spin-polarised): 2.8 min on 16 vCPUs (AMD EPYC)"}], "GGAs": [{"method": "AM05", "program": "VASP 6.6.1", "values": {"volume": 20.37, "a": 7.089, "c": 4.212}, "minus_measured": {"volume": -0.55, "a": -0.076, "c": -0.022}, "volume_above_measured_percent": -2.6, "magnetic_order": "ferromagnetic, undecided"}, {"method": "BLYP", "program": "our DFT code", "values": {"volume": 22.86, "a": 7.423, "c": 4.311}, "minus_measured": {"volume": 1.94, "a": 0.258, "c": 0.077}, "volume_above_measured_percent": 9.3, "magnetic_order": "ferromagnetic, undecided", "vCPU_hours": 2.1, "longest_run": "Our DFT code, BLYP single point (18 atoms, 288 k-points, spin-polarised): 2.6 min on 16 vCPUs (Intel Xeon)"}, {"method": "PBE", "program": "our DFT code", "values": {"volume": 21.46, "a": 7.231, "c": 4.266}, "minus_measured": {"volume": 0.54, "a": 0.066, "c": 0.032}, "volume_above_measured_percent": 2.6, "magnetic_order": "antiferromagnetic, undecided", "vCPU_hours": 2.6, "longest_run": "Our DFT code, PBE single point with band energies (18 atoms, 288 k-points, bands at 182 k-points, spin-polarised): 2.6 min on 16 vCPUs (AMD EPYC)"}, {"method": "PBEsol", "program": "our DFT code", "values": {"volume": 20.34, "a": 7.086, "c": 4.21}, "minus_measured": {"volume": -0.58, "a": -0.079, "c": -0.024}, "volume_above_measured_percent": -2.7, "magnetic_order": "antiferromagnetic, undecided", "vCPU_hours": 2.5, "longest_run": "Our DFT code, PBEsol single point with band energies (18 atoms, 288 k-points, bands at 30 k-points, spin-polarised): 2.1 min on 16 vCPUs (AMD EPYC)"}, {"method": "revPBE", "program": "our DFT code", "values": {"volume": 21.99, "a": 7.295, "c": 4.294}, "minus_measured": {"volume": 1.07, "a": 0.13, "c": 0.06}, "volume_above_measured_percent": 5.1, "magnetic_order": "antiferromagnetic, undecided", "vCPU_hours": 2.2, "longest_run": "Our DFT code, revPBE single point with band energies (18 atoms, 288 k-points, bands at 178 k-points, spin-polarised): 2.4 min on 16 vCPUs (AMD EPYC)"}, {"method": "RPBE", "program": "our DFT code", "values": {"volume": 22.2, "a": 7.32, "c": 4.306}, "minus_measured": {"volume": 1.28, "a": 0.155, "c": 0.072}, "volume_above_measured_percent": 6.1, "magnetic_order": "antiferromagnetic, undecided", "vCPU_hours": 3.4, "longest_run": "Our DFT code, RPBE single point with band energies (18 atoms, 288 k-points, bands at 178 k-points, spin-polarised): 4.7 min on 16 vCPUs (Intel Xeon)"}], "GGAs with dispersion forces": [{"method": "BEEF-vdW", "program": "VASP 6.6.1", "values": {"volume": 21.99, "a": 7.306, "c": 4.282}, "minus_measured": {"volume": 1.07, "a": 0.141, "c": 0.048}, "volume_above_measured_percent": 5.1, "magnetic_order": "ferromagnetic, undecided"}, {"method": "optB86b-vdW", "program": "VASP 6.6.1", "values": {"volume": 20.85, "a": 7.164, "c": 4.223}, "minus_measured": {"volume": -0.07, "a": -0.001, "c": -0.011}, "volume_above_measured_percent": -0.3, "magnetic_order": "ferromagnetic, undecided"}, {"method": "optB88-vdW", "program": "VASP 6.6.1", "values": {"volume": 21.33, "a": 7.229, "c": 4.242}, "minus_measured": {"volume": 0.41, "a": 0.064, "c": 0.008}, "volume_above_measured_percent": 2.0, "magnetic_order": "ferromagnetic, undecided"}, {"method": "PBE+D3", "program": "our DFT code", "values": {"volume": 20.49, "a": 7.109, "c": 4.214}, "minus_measured": {"volume": -0.43, "a": -0.056, "c": -0.02}, "volume_above_measured_percent": -2.0, "magnetic_order": "antiferromagnetic, undecided", "vCPU_hours": 2.7, "longest_run": "Our DFT code, PBE+D3 single point (18 atoms, 288 k-points, spin-polarised): 2.0 min on 16 vCPUs (AMD EPYC)"}, {"method": "rev-vdW-DF2", "program": "VASP 6.6.1", "values": {"volume": 20.98, "a": 7.182, "c": 4.227}, "minus_measured": {"volume": 0.06, "a": 0.017, "c": -0.007}, "volume_above_measured_percent": 0.3, "magnetic_order": "ferromagnetic, undecided"}, {"method": "revPBE+D3", "program": "our DFT code", "values": {"volume": 20.14, "a": 7.061, "c": 4.198}, "minus_measured": {"volume": -0.78, "a": -0.104, "c": -0.036}, "volume_above_measured_percent": -3.7, "magnetic_order": "antiferromagnetic, undecided", "vCPU_hours": 2.5, "longest_run": "Our DFT code, revPBE+D3 single point with band energies (18 atoms, 288 k-points, bands at 182 k-points, spin-polarised): 2.5 min on 16 vCPUs (AMD EPYC)"}, {"method": "rVV10", "program": "VASP 6.6.1", "values": {"volume": 21.82, "a": 7.281, "c": 4.277}, "minus_measured": {"volume": 0.9, "a": 0.116, "c": 0.043}, "volume_above_measured_percent": 4.3, "magnetic_order": "ferromagnetic, undecided"}, {"method": "vdW-DF-cx", "program": "VASP 6.6.1", "values": {"volume": 20.5, "a": 7.115, "c": 4.209}, "minus_measured": {"volume": -0.42, "a": -0.05, "c": -0.025}, "volume_above_measured_percent": -2.0, "magnetic_order": "ferromagnetic, undecided"}, {"method": "vdW-DF2", "program": "VASP 6.6.1", "values": {"volume": 23.71, "a": 7.542, "c": 4.333}, "minus_measured": {"volume": 2.79, "a": 0.377, "c": 0.099}, "volume_above_measured_percent": 13.4, "magnetic_order": "ferromagnetic, undecided"}, {"method": "vdW-DF3-opt2", "program": "VASP 6.6.1", "values": {"volume": 20.87, "a": 7.166, "c": 4.223}, "minus_measured": {"volume": -0.05, "a": 0.001, "c": -0.011}, "volume_above_measured_percent": -0.2, "magnetic_order": "ferromagnetic, undecided"}], "meta-GGAs": [{"method": "LAK", "program": "VASP 6.6.1", "values": {"volume": 22.28, "a": 7.33, "c": 4.309}, "minus_measured": {"volume": 1.36, "a": 0.165, "c": 0.075}, "volume_above_measured_percent": 6.5, "magnetic_order": "ferrimagnetic, undecided", "notes_on_the_results": {"notes": ["Its ground state is ferrimagnetic by opposed spins, unequal in size or number, on sites that are all alike in the starting structure."]}}, {"method": "r²SCAN", "program": "our DFT code", "values": {"volume": 21.1, "a": 7.19, "c": 4.241}, "minus_measured": {"volume": 0.18, "a": 0.025, "c": 0.007}, "volume_above_measured_percent": 0.9, "magnetic_order": "antiferromagnetic, undecided", "vCPU_hours": 3.5, "longest_run": "Our DFT code, r²SCAN single point with band energies (18 atoms, 288 k-points, bands at 182 k-points, spin-polarised): 2.8 min on 16 vCPUs (AMD EPYC)"}, {"method": "r²SCAN", "program": "VASP 6.6.1", "values": {"volume": 21.1, "a": 7.192, "c": 4.24}, "minus_measured": {"volume": 0.18, "a": 0.027, "c": 0.006}, "volume_above_measured_percent": 0.9, "magnetic_order": "antiferromagnetic, undecided"}, {"method": "r²SCAN+D3", "program": "our DFT code", "values": {"volume": 20.67, "a": 7.138, "c": 4.217}, "minus_measured": {"volume": -0.25, "a": -0.027, "c": -0.017}, "volume_above_measured_percent": -1.2, "magnetic_order": "antiferromagnetic, undecided", "vCPU_hours": 2.8, "longest_run": "Our DFT code, r²SCAN+D3 single point with band energies (18 atoms, 288 k-points, bands at 182 k-points, spin-polarised): 2.0 min on 16 vCPUs (AMD EPYC)"}, {"method": "r²SCAN+D4", "program": "our DFT code", "values": {"volume": 20.87, "a": 7.162, "c": 4.227}, "minus_measured": {"volume": -0.05, "a": -0.003, "c": -0.007}, "volume_above_measured_percent": -0.2, "magnetic_order": "antiferromagnetic, undecided", "vCPU_hours": 3.4, "longest_run": "Our DFT code, r²SCAN+D4 single point with band energies (18 atoms, 288 k-points, bands at 182 k-points, spin-polarised): 3.6 min on 16 vCPUs (AMD EPYC)"}, {"method": "r²SCAN+rVV10", "program": "our DFT code", "values": {"volume": 20.78, "a": 7.149, "c": 4.224}, "minus_measured": {"volume": -0.14, "a": -0.016, "c": -0.01}, "volume_above_measured_percent": -0.7, "magnetic_order": "antiferromagnetic, undecided", "vCPU_hours": 4.2, "longest_run": "Our DFT code, r²SCAN+rVV10 single point with band energies (18 atoms, 288 k-points, bands at 182 k-points, spin-polarised): 5.8 min on 16 vCPUs (AMD EPYC)"}], "hybrid functionals": [{"method": "B3LYP", "program": "our DFT code", "values": {"volume": 22.25, "a": 7.339, "c": 4.293}, "minus_measured": {"volume": 1.33, "a": 0.174, "c": 0.059}, "volume_above_measured_percent": 6.4, "magnetic_order": "antiferromagnetic, undecided", "vCPU_hours": 49, "longest_run": "Our DFT code, B3LYP relaxation (18 atoms, 32 k-points, spin-polarised, 6 steps): 25 min on 32 vCPUs (AMD EPYC)"}, {"method": "HSE06", "program": "our DFT code", "values": {"volume": 21.28, "a": 7.201, "c": 4.264}, "minus_measured": {"volume": 0.36, "a": 0.036, "c": 0.03}, "volume_above_measured_percent": 1.7, "magnetic_order": "antiferromagnetic, undecided", "vCPU_hours": 53, "longest_run": "Our DFT code, HSE06 relaxation (18 atoms, 32 k-points, spin-polarised, 5 steps): 65 min on 32 vCPUs (Intel Xeon)"}, {"method": "HSE06+D3", "program": "our DFT code", "values": {"volume": 20.02, "a": 7.041, "c": 4.196}, "minus_measured": {"volume": -0.9, "a": -0.124, "c": -0.038}, "volume_above_measured_percent": -4.3, "magnetic_order": "antiferromagnetic, undecided", "vCPU_hours": 34, "longest_run": "Our DFT code, HSE06+D3 relaxation (18 atoms, 32 k-points, spin-polarised, 6 steps): 45 min on 32 vCPUs (AMD EPYC)"}, {"method": "HSEsol", "program": "our DFT code", "values": {"volume": 20.53, "a": 7.106, "c": 4.226}, "minus_measured": {"volume": -0.39, "a": -0.059, "c": -0.008}, "volume_above_measured_percent": -1.8, "magnetic_order": "antiferromagnetic, undecided", "vCPU_hours": 29, "longest_run": "Our DFT code, HSEsol relaxation (18 atoms, 32 k-points, spin-polarised, 6 steps): 28 min on 32 vCPUs (AMD EPYC)"}, {"method": "PBE0", "program": "our DFT code", "values": {"volume": 21.26, "a": 7.208, "c": 4.254}, "minus_measured": {"volume": 0.34, "a": 0.043, "c": 0.02}, "volume_above_measured_percent": 1.7, "magnetic_order": "antiferromagnetic, undecided", "vCPU_hours": 26, "longest_run": "Our DFT code, PBE0 relaxation (18 atoms, 32 k-points, spin-polarised, 4 steps): 18 min on 32 vCPUs (AMD EPYC)"}, {"method": "r²SCAN0", "program": "our DFT code", "values": {"volume": 21.13, "a": 7.194, "c": 4.244}, "minus_measured": {"volume": 0.21, "a": 0.029, "c": 0.01}, "volume_above_measured_percent": 1.0, "magnetic_order": "antiferromagnetic, undecided", "vCPU_hours": 26, "longest_run": "Our DFT code, r²SCAN0 relaxation (18 atoms, 32 k-points, spin-polarised, 4 steps): 21 min on 32 vCPUs (AMD EPYC)"}, {"method": "r²SCANh", "program": "our DFT code", "values": {"volume": 21.1, "a": 7.185, "c": 4.248}, "minus_measured": {"volume": 0.18, "a": 0.02, "c": 0.014}, "volume_above_measured_percent": 0.9, "magnetic_order": "antiferromagnetic, undecided", "vCPU_hours": 50, "longest_run": "Our DFT code, r²SCANh relaxation (18 atoms, 32 k-points, spin-polarised, 4 steps): 59 min on 32 vCPUs (Intel Xeon)"}]}, "without_a_value": [{"methods": ["SCAN in VASP"], "why": "Our set-up doesn't run it."}, {"methods": ["revTPSS in VASP"], "why": "Our set-up doesn't run it."}, {"methods": ["MS2 in VASP"], "why": "Our set-up doesn't run it."}, {"methods": ["OFR2 in VASP"], "why": "Our set-up doesn't run it."}]}